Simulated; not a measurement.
{"formula": "PbVO2(SeO3)F", "space_group": "Pbca", "property": "cell", "units": {"volume": "Å³ per atom", "a": "Å", "b": "Å", "c": "Å"}, "notes": ["The measured volume is a single paper's, mostly at room temperature, and other papers' can differ from it by 1 or 2%.", "A calculated cell leaves out zero-point and thermal expansion, unless its method names them.", "The starting structure is a measured one from the Crystallography Open Database, with 72 atoms in the primitive cell.", "The ground states with a U are in PBE+U (U = 2.4 eV on V).", "A method without structure_from relaxed the crystal itself. Its time sums all of its runs on this crystal, with any search of magnetic orders. A method with structure_from starts from that ground state, whose runs its time leaves out, and so does one with relaxed_again_from, which then relaxes the crystal by its own method. Runs on elements and free atoms, which many crystals share, are mostly left out too. Machines differ, so like runs' times can differ severalfold. K-points are counted before symmetry."], "measured": [{"quantity": "volume", "value": 14.46, "conditions": "at an unlisted temperature", "source": "Cao et al., Inorganic Chemistry, 2014; COD 4340647"}, {"quantity": "a", "value": 8.147, "conditions": "at an unlisted temperature", "source": "Cao et al., Inorganic Chemistry, 2014; COD 4340647"}, {"quantity": "b", "value": 13.026, "conditions": "at an unlisted temperature", "source": "Cao et al., Inorganic Chemistry, 2014; COD 4340647"}, {"quantity": "c", "value": 9.812, "conditions": "at an unlisted temperature", "source": "Cao et al., Inorganic Chemistry, 2014; COD 4340647"}], "calculated": {"the local density approximation": [{"method": "LDA", "program": "our DFT code", "values": {"volume": 13.51, "a": 8.004, "b": 12.633, "c": 9.618}, "minus_measured": {"volume": -0.95, "a": -0.143, "b": -0.393, "c": -0.194}, "volume_above_measured_percent": -6.6, "vCPU_hours": 1.1, "longest_run": "Our DFT code, LDA single point with band energies (72 atoms, 12 k-points, bands at 48 k-points): 81 s on 16 vCPUs (Intel Xeon)"}], "GGAs": [{"method": "AM05", "program": "VASP 6.6.1", "values": {"volume": 14.77, "a": 8.251, "b": 13.023, "c": 9.897}, "minus_measured": {"volume": 0.31, "a": 0.104, "b": -0.003, "c": 0.085}, "volume_above_measured_percent": 2.1}, {"method": "BLYP", "program": "our DFT code", "values": {"volume": 16.1, "a": 8.43, "b": 13.509, "c": 10.182}, "minus_measured": {"volume": 1.64, "a": 0.283, "b": 0.483, "c": 0.37}, "volume_above_measured_percent": 11.4, "vCPU_hours": 1.1, "longest_run": "Our DFT code, BLYP relaxation (72 atoms, 12 k-points, 12 steps): 74 s on 16 vCPUs (Intel Xeon)"}, {"method": "PBE", "program": "VASP 6.6.1", "values": {"volume": 15.35, "a": 8.333, "b": 13.223, "c": 10.03}, "minus_measured": {"volume": 0.89, "a": 0.186, "b": 0.197, "c": 0.218}, "volume_above_measured_percent": 6.1}, {"method": "PBE", "program": "our DFT code", "values": {"volume": 15.34, "a": 8.329, "b": 13.228, "c": 10.024}, "minus_measured": {"volume": 0.88, "a": 0.182, "b": 0.202, "c": 0.212}, "volume_above_measured_percent": 6.1, "vCPU_hours": 1.2, "longest_run": "Our DFT code, PBE single point (72 atoms, 12 k-points, spin-polarised): 1.9 min on 16 vCPUs (Intel Xeon)"}, {"method": "PBEsol", "program": "our DFT code", "values": {"volume": 14.29, "a": 8.156, "b": 12.877, "c": 9.797}, "minus_measured": {"volume": -0.17, "a": 0.009, "b": -0.149, "c": -0.015}, "volume_above_measured_percent": -1.2, "vCPU_hours": 1.1, "longest_run": "Our DFT code, PBEsol single point with band energies (72 atoms, 12 k-points, bands at 48 k-points): 65 s on 16 vCPUs (Intel Xeon)"}, {"method": "PBEsol", "program": "VASP 6.6.1", "values": {"volume": 14.3, "a": 8.159, "b": 12.877, "c": 9.8}, "minus_measured": {"volume": -0.16, "a": 0.012, "b": -0.149, "c": -0.012}, "volume_above_measured_percent": -1.1}, {"method": "revPBE", "program": "our DFT code", "values": {"volume": 16.83, "a": 8.502, "b": 13.915, "c": 10.24}, "minus_measured": {"volume": 2.37, "a": 0.355, "b": 0.889, "c": 0.428}, "volume_above_measured_percent": 16.3, "vCPU_hours": 1.2, "longest_run": "Our DFT code, revPBE relaxation (72 atoms, 12 k-points, 13 steps): 70 s on 16 vCPUs (Intel Xeon)"}, {"method": "RPBE", "program": "our DFT code", "caution": "Some of these results are doubtful; see the notes after them.", "values": {"volume": 17.5, "a": 8.548, "b": 14.271, "c": 10.331}, "minus_measured": {"volume": 3.04, "a": 0.401, "b": 1.245, "c": 0.519}, "volume_above_measured_percent": 21.0, "vCPU_hours": 1.5, "longest_run": "Our DFT code, RPBE single point with band energies (72 atoms, 8 k-points, bands at 52 k-points): 94 s on 16 vCPUs (Intel Xeon)", "notes_on_the_results": {"notes": ["Its relaxation moved far from the starting structure, so its bonding may differ from the real crystal's."]}}], "GGAs with dispersion forces": [{"method": "BEEF-vdW", "program": "VASP 6.6.1", "values": {"volume": 15.69, "a": 8.34, "b": 13.407, "c": 10.103}, "minus_measured": {"volume": 1.23, "a": 0.193, "b": 0.381, "c": 0.291}, "volume_above_measured_percent": 8.5}, {"method": "optB86b-vdW", "program": "VASP 6.6.1", "values": {"volume": 14.42, "a": 8.151, "b": 12.955, "c": 9.83}, "minus_measured": {"volume": -0.04, "a": 0.004, "b": -0.071, "c": 0.018}, "volume_above_measured_percent": -0.3}, {"method": "optB88-vdW", "program": "VASP 6.6.1", "values": {"volume": 14.56, "a": 8.172, "b": 13.003, "c": 9.866}, "minus_measured": {"volume": 0.1, "a": 0.025, "b": -0.023, "c": 0.054}, "volume_above_measured_percent": 0.7}, {"method": "PBE+D3", "program": "our DFT code", "values": {"volume": 14.64, "a": 8.176, "b": 13.043, "c": 9.883}, "minus_measured": {"volume": 0.18, "a": 0.029, "b": 0.017, "c": 0.071}, "volume_above_measured_percent": 1.2, "vCPU_hours": 1.3, "longest_run": "Our DFT code, PBE+D3 relaxation (72 atoms, 12 k-points, 8 steps): 1.8 min on 16 vCPUs (Intel Xeon)"}, {"method": "rev-vdW-DF2", "program": "VASP 6.6.1", "values": {"volume": 14.5, "a": 8.166, "b": 12.979, "c": 9.85}, "minus_measured": {"volume": 0.04, "a": 0.019, "b": -0.047, "c": 0.038}, "volume_above_measured_percent": 0.3}, {"method": "revPBE+D3", "program": "our DFT code", "values": {"volume": 14.75, "a": 8.175, "b": 13.107, "c": 9.914}, "minus_measured": {"volume": 0.29, "a": 0.028, "b": 0.081, "c": 0.102}, "volume_above_measured_percent": 2.0, "vCPU_hours": 1.1, "longest_run": "Our DFT code, revPBE+D3 relaxation (72 atoms, 54 k-points, 3 steps): 72 s on 16 vCPUs (Intel Xeon)"}, {"method": "rVV10", "program": "VASP 6.6.1", "values": {"volume": 14.73, "a": 8.206, "b": 13.051, "c": 9.902}, "minus_measured": {"volume": 0.27, "a": 0.059, "b": 0.025, "c": 0.09}, "volume_above_measured_percent": 1.8}, {"method": "vdW-DF-cx", "program": "VASP 6.6.1", "values": {"volume": 14.31, "a": 8.14, "b": 12.912, "c": 9.8}, "minus_measured": {"volume": -0.15, "a": -0.007, "b": -0.114, "c": -0.012}, "volume_above_measured_percent": -1.1}, {"method": "vdW-DF2", "program": "VASP 6.6.1", "values": {"volume": 15.65, "a": 8.345, "b": 13.346, "c": 10.12}, "minus_measured": {"volume": 1.19, "a": 0.198, "b": 0.32, "c": 0.308}, "volume_above_measured_percent": 8.2}, {"method": "vdW-DF3-opt2", "program": "VASP 6.6.1", "values": {"volume": 14.37, "a": 8.145, "b": 12.936, "c": 9.82}, "minus_measured": {"volume": -0.09, "a": -0.002, "b": -0.09, "c": 0.008}, "volume_above_measured_percent": -0.6}], "meta-GGAs": [{"method": "LAK", "program": "VASP 6.6.1", "values": {"volume": 14.84, "a": 8.214, "b": 13.086, "c": 9.942}, "minus_measured": {"volume": 0.38, "a": 0.067, "b": 0.06, "c": 0.13}, "volume_above_measured_percent": 2.6}, {"method": "MS2", "program": "VASP 6.6.1", "values": {"volume": 14.44, "a": 8.161, "b": 12.926, "c": 9.856}, "minus_measured": {"volume": -0.02, "a": 0.014, "b": -0.1, "c": 0.044}, "volume_above_measured_percent": -0.1}, {"method": "r²SCAN", "program": "our DFT code", "values": {"volume": 14.48, "a": 8.159, "b": 12.974, "c": 9.848}, "minus_measured": {"volume": 0.02, "a": 0.012, "b": -0.052, "c": 0.036}, "volume_above_measured_percent": 0.1, "vCPU_hours": 0.92, "longest_run": "Our DFT code, r²SCAN relaxation (72 atoms, 54 k-points, 2 steps): 51 s on 16 vCPUs (Intel Xeon)"}, {"method": "r²SCAN", "program": "VASP 6.6.1", "values": {"volume": 14.48, "a": 8.163, "b": 12.968, "c": 9.848}, "minus_measured": {"volume": 0.02, "a": 0.016, "b": -0.058, "c": 0.036}, "volume_above_measured_percent": 0.1}, {"method": "r²SCAN+D3", "program": "our DFT code", "values": {"volume": 14.22, "a": 8.101, "b": 12.914, "c": 9.783}, "minus_measured": {"volume": -0.24, "a": -0.046, "b": -0.112, "c": -0.029}, "volume_above_measured_percent": -1.7, "vCPU_hours": 1.8, "longest_run": "Our DFT code, r²SCAN+D3 single point with band energies (72 atoms, 12 k-points, bands at 48 k-points): 1.9 min on 16 vCPUs (Intel Xeon)"}, {"method": "r²SCAN+D4", "program": "our DFT code", "values": {"volume": 14.36, "a": 8.134, "b": 12.936, "c": 9.824}, "minus_measured": {"volume": -0.1, "a": -0.013, "b": -0.09, "c": 0.012}, "volume_above_measured_percent": -0.7, "vCPU_hours": 1.4, "longest_run": "Our DFT code, r²SCAN+D4 relaxation (72 atoms, 12 k-points, 15 steps): 95 s on 16 vCPUs (Intel Xeon)"}, {"method": "r²SCAN+rVV10", "program": "our DFT code", "values": {"volume": 14.1, "a": 8.086, "b": 12.87, "c": 9.758}, "minus_measured": {"volume": -0.36, "a": -0.061, "b": -0.156, "c": -0.054}, "volume_above_measured_percent": -2.5, "vCPU_hours": 1.6, "longest_run": "Our DFT code, r²SCAN+rVV10 relaxation (72 atoms, 12 k-points, 11 steps): 77 s on 16 vCPUs (Intel Xeon)"}, {"method": "SCAN", "program": "VASP 6.6.1", "values": {"volume": 14.34, "a": 8.139, "b": 12.918, "c": 9.82}, "minus_measured": {"volume": -0.12, "a": -0.008, "b": -0.108, "c": 0.008}, "volume_above_measured_percent": -0.8}], "functionals with a Hubbard U": [{"method": "PBE+U", "program": "our DFT code", "values": {"volume": 15.35, "a": 8.336, "b": 13.226, "c": 10.023}, "minus_measured": {"volume": 0.89, "a": 0.189, "b": 0.2, "c": 0.211}, "volume_above_measured_percent": 6.1, "vCPU_hours": 1.1, "longest_run": "Our DFT code, PBE+U single point with band energies (72 atoms, 36 k-points, bands at 28 k-points): 64 s on 16 vCPUs (Intel Xeon)"}], "hybrid functionals": [{"method": "B3LYP", "program": "our DFT code", "values": {"volume": 15.49, "a": 8.303, "b": 13.346, "c": 10.068}, "minus_measured": {"volume": 1.03, "a": 0.156, "b": 0.32, "c": 0.256}, "volume_above_measured_percent": 7.1, "vCPU_hours": 2.6, "longest_run": "Our DFT code, B3LYP relaxation (72 atoms, 4 k-points, 8 steps): 2.0 min on 32 vCPUs (AMD EPYC)"}, {"method": "HSE06", "program": "our DFT code", "values": {"volume": 14.93, "a": 8.23, "b": 13.148, "c": 9.935}, "minus_measured": {"volume": 0.47, "a": 0.083, "b": 0.122, "c": 0.123}, "volume_above_measured_percent": 3.2, "vCPU_hours": 2.7, "longest_run": "Our DFT code, HSE06 relaxation (72 atoms, 4 k-points, 8 steps): 2.4 min on 32 vCPUs (AMD EPYC)"}, {"method": "HSE06+D3", "program": "our DFT code", "values": {"volume": 14.14, "a": 8.059, "b": 12.917, "c": 9.779}, "minus_measured": {"volume": -0.32, "a": -0.088, "b": -0.109, "c": -0.033}, "volume_above_measured_percent": -2.2, "vCPU_hours": 3.5, "longest_run": "Our DFT code, HSE06+D3 relaxation (72 atoms, 8 k-points, 7 steps): 2.7 min on 32 vCPUs (AMD EPYC)"}, {"method": "HSEsol", "program": "our DFT code", "values": {"volume": 14.14, "a": 8.098, "b": 12.865, "c": 9.772}, "minus_measured": {"volume": -0.32, "a": -0.049, "b": -0.161, "c": -0.04}, "volume_above_measured_percent": -2.2, "vCPU_hours": 16, "longest_run": "Our DFT code, HSEsol relaxation (72 atoms, 4 k-points, 10 steps): 23 min on 32 vCPUs (AMD EPYC)"}, {"method": "PBE0", "program": "our DFT code", "values": {"volume": 14.89, "a": 8.223, "b": 13.131, "c": 9.928}, "minus_measured": {"volume": 0.43, "a": 0.076, "b": 0.105, "c": 0.116}, "volume_above_measured_percent": 2.9, "vCPU_hours": 3.5, "longest_run": "Our DFT code, PBE0 relaxation (72 atoms, 4 k-points, 8 steps): 3.5 min on 32 vCPUs (Intel Xeon)"}, {"method": "r²SCAN0", "program": "our DFT code", "values": {"volume": 14.34, "a": 8.116, "b": 12.953, "c": 9.82}, "minus_measured": {"volume": -0.12, "a": -0.031, "b": -0.073, "c": 0.008}, "volume_above_measured_percent": -0.9, "vCPU_hours": 3.6, "longest_run": "Our DFT code, r²SCAN0 relaxation (72 atoms, 4 k-points, 9 steps): 3.3 min on 32 vCPUs (Intel Xeon)"}, {"method": "r²SCANh", "program": "our DFT code", "values": {"volume": 14.42, "a": 8.143, "b": 12.964, "c": 9.837}, "minus_measured": {"volume": -0.04, "a": -0.004, "b": -0.062, "c": 0.025}, "volume_above_measured_percent": -0.3, "vCPU_hours": 2.5, "longest_run": "Our DFT code, r²SCANh relaxation (72 atoms, 4 k-points, 6 steps): 82 s on 32 vCPUs (AMD EPYC)"}]}, "without_a_value": [{"methods": ["r²SCAN in ABINIT"]}, {"methods": ["revTPSS in VASP"], "why": "It gave no result. It was stopped before it finished."}, {"methods": ["r²SCAN-L in VASP"], "why": "Our set-up doesn't run it."}, {"methods": ["OFR2 in VASP"], "why": "Our set-up doesn't run it."}]}